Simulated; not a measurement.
{"formula": "YCu2", "space_group": "Imma", "property": "Sommerfeld coefficient", "units": {"Sommerfeld coefficient": "mJ/(mol K²)"}, "notes": ["A measured coefficient includes the enhancement of the electrons' mass by phonons and by spin fluctuations.", "The measured volume is a single paper's, mostly at room temperature, and other papers' can differ from it by 1 or 2%.", "A value from a ground state's bands leaves out spin–orbit coupling.", "The starting structure is a measured one from the Crystallography Open Database, with 6 atoms in the primitive cell.", "A method without structure_from relaxed the crystal itself. Its time sums all of its runs on this crystal, with any search of magnetic orders. A method with structure_from starts from that ground state, whose runs its time leaves out, and so does one with relaxed_again_from, which then relaxes the crystal by its own method. Runs on elements and free atoms, which many crystals share, are mostly left out too. Machines differ, so like runs' times can differ severalfold. K-points are counted before symmetry."], "measured": [{"quantity": "Sommerfeld coefficient", "value": 8.2, "conditions": "from 1.5 to 300 K, from the heat capacity, on a polycrystal", "source": "Vejpravová et al., Acta Physica Polonica B, 2003"}], "calculated": {"the local density approximation": [{"method": "LDA's bands alone, averaged over about 0.1 eV", "program": "our DFT code", "values": {"Sommerfeld coefficient": 4.03}, "minus_measured": {"Sommerfeld coefficient": -4.17}, "volume_above_measured_percent": -8.7, "vCPU_hours": 0.64, "longest_run": "Our DFT code, LDA single point (12 atoms, 180 k-points, spin-polarised, light settings): 77 s on 4 vCPUs (Intel Xeon)"}], "GGAs": [{"method": "BLYP's bands alone, averaged over about 0.1 eV", "program": "our DFT code", "values": {"Sommerfeld coefficient": 3.93}, "minus_measured": {"Sommerfeld coefficient": -4.27}, "volume_above_measured_percent": 7.4, "vCPU_hours": 0.7, "longest_run": "Our DFT code, BLYP relaxation (6 atoms, 360 k-points, 9 steps): 79 s on 4 vCPUs (Intel Xeon)", "notes_on_the_results": {"notes": ["Its relaxed structure has space group P6/mmm."]}}, {"method": "PBE's bands alone, averaged over about 0.1 eV", "program": "VASP 6.6.1", "values": {"Sommerfeld coefficient": 4.25}, "minus_measured": {"Sommerfeld coefficient": -3.95}, "volume_above_measured_percent": -0.1}, {"method": "PBE's bands alone, averaged over about 0.1 eV", "program": "our DFT code", "values": {"Sommerfeld coefficient": 4.27}, "minus_measured": {"Sommerfeld coefficient": -3.93}, "volume_above_measured_percent": 0.1, "vCPU_hours": 0.51, "longest_run": "Our DFT code, PBE relaxation (6 atoms, 360 k-points, 7 steps): 49 s on 4 vCPUs (Intel Xeon)"}, {"method": "PBEsol's bands alone, averaged over about 0.1 eV", "program": "our DFT code", "values": {"Sommerfeld coefficient": 4.1}, "minus_measured": {"Sommerfeld coefficient": -4.1}, "volume_above_measured_percent": -5.2, "vCPU_hours": 0.42, "longest_run": "Our DFT code, PBEsol relaxation (6 atoms, 360 k-points, 6 steps): 43 s on 4 vCPUs (Intel Xeon)"}, {"method": "PBEsol's bands alone, averaged over about 0.1 eV", "program": "VASP 6.6.1", "values": {"Sommerfeld coefficient": 4.32}, "minus_measured": {"Sommerfeld coefficient": -3.88}, "volume_above_measured_percent": -5.1}, {"method": "revPBE's bands alone, averaged over about 0.1 eV", "program": "our DFT code", "values": {"Sommerfeld coefficient": 4.32}, "minus_measured": {"Sommerfeld coefficient": -3.88}, "volume_above_measured_percent": 2.7, "vCPU_hours": 0.45, "longest_run": "Our DFT code, revPBE relaxation (6 atoms, 360 k-points, 8 steps): 60 s on 4 vCPUs (Intel Xeon)"}, {"method": "RPBE's bands alone, averaged over about 0.1 eV", "program": "our DFT code", "values": {"Sommerfeld coefficient": 4.34}, "minus_measured": {"Sommerfeld coefficient": -3.86}, "volume_above_measured_percent": 3.7, "vCPU_hours": 0.55, "longest_run": "Our DFT code, RPBE relaxation (6 atoms, 360 k-points, 8 steps): 53 s on 4 vCPUs (Intel Xeon)"}], "GGAs with dispersion forces": [{"method": "BEEF-vdW's bands alone, averaged over about 0.1 eV", "program": "VASP 6.6.1", "values": {"Sommerfeld coefficient": 4.3}, "minus_measured": {"Sommerfeld coefficient": -3.9}, "volume_above_measured_percent": 2.2}, {"method": "optB86b-vdW's bands alone, averaged over about 0.1 eV", "program": "VASP 6.6.1", "values": {"Sommerfeld coefficient": 4.2}, "minus_measured": {"Sommerfeld coefficient": -4.0}, "volume_above_measured_percent": -2.9}, {"method": "PBE+D3's bands alone, averaged over about 0.1 eV", "program": "our DFT code", "values": {"Sommerfeld coefficient": 4.34}, "minus_measured": {"Sommerfeld coefficient": -3.86}, "volume_above_measured_percent": -5.1, "vCPU_hours": 0.43, "longest_run": "Our DFT code, PBE+D3 single point (12 atoms, 160 k-points, spin-polarised, light settings): 67 s on 4 vCPUs (Intel Xeon)"}, {"method": "rev-vdW-DF2's bands alone, averaged over about 0.1 eV", "program": "VASP 6.6.1", "values": {"Sommerfeld coefficient": 4.14}, "minus_measured": {"Sommerfeld coefficient": -4.06}, "volume_above_measured_percent": -2.3}, {"method": "revPBE+D3's bands alone, averaged over about 0.1 eV", "program": "our DFT code", "values": {"Sommerfeld coefficient": 4.31}, "minus_measured": {"Sommerfeld coefficient": -3.89}, "volume_above_measured_percent": -6.9, "vCPU_hours": 0.43, "longest_run": "Our DFT code, revPBE+D3 relaxation (6 atoms, 360 k-points, 7 steps): 52 s on 4 vCPUs (Intel Xeon)"}, {"method": "rVV10's bands alone, averaged over about 0.1 eV", "program": "VASP 6.6.1", "values": {"Sommerfeld coefficient": 4.11}, "minus_measured": {"Sommerfeld coefficient": -4.09}, "volume_above_measured_percent": 1.2}, {"method": "vdW-DF-cx's bands alone, averaged over about 0.1 eV", "program": "VASP 6.6.1", "values": {"Sommerfeld coefficient": 4.31}, "minus_measured": {"Sommerfeld coefficient": -3.89}, "volume_above_measured_percent": -4.1}, {"method": "vdW-DF2's bands alone, averaged over about 0.1 eV", "program": "VASP 6.6.1", "values": {"Sommerfeld coefficient": 3.76}, "minus_measured": {"Sommerfeld coefficient": -4.44}, "volume_above_measured_percent": 9.8}, {"method": "vdW-DF3-opt2's bands alone, averaged over about 0.1 eV", "program": "VASP 6.6.1", "values": {"Sommerfeld coefficient": 4.18}, "minus_measured": {"Sommerfeld coefficient": -4.02}, "volume_above_measured_percent": -2.8}], "meta-GGAs": [{"method": "LAK's bands alone, averaged over about 0.1 eV", "program": "VASP 6.6.1", "values": {"Sommerfeld coefficient": 4.59}, "minus_measured": {"Sommerfeld coefficient": -3.61}, "volume_above_measured_percent": 3.4}, {"method": "MS2's bands alone, averaged over about 0.1 eV", "program": "VASP 6.6.1", "values": {"Sommerfeld coefficient": 4.39}, "minus_measured": {"Sommerfeld coefficient": -3.81}, "volume_above_measured_percent": -3.5}, {"method": "revTPSS's bands alone, averaged over about 0.1 eV", "program": "VASP 6.6.1", "values": {"Sommerfeld coefficient": 4.53}, "minus_measured": {"Sommerfeld coefficient": -3.67}, "volume_above_measured_percent": -4.6}, {"method": "r²SCAN's bands alone, averaged over about 0.1 eV", "program": "our DFT code", "values": {"Sommerfeld coefficient": 4.25}, "minus_measured": {"Sommerfeld coefficient": -3.95}, "volume_above_measured_percent": -2.3, "vCPU_hours": 1.0, "longest_run": "Our DFT code, r²SCAN relaxation (6 atoms, 360 k-points, 7 steps): 85 s on 4 vCPUs (Intel Xeon)"}, {"method": "r²SCAN's bands alone, averaged over about 0.1 eV", "program": "VASP 6.6.1", "values": {"Sommerfeld coefficient": 4.28}, "minus_measured": {"Sommerfeld coefficient": -3.92}, "volume_above_measured_percent": -2.2}, {"method": "r²SCAN's bands alone, averaged over about 0.1 eV", "program": "ABINIT 10.8.3", "values": {"Sommerfeld coefficient": 4.29}, "minus_measured": {"Sommerfeld coefficient": -3.91}, "volume_above_measured_percent": -2.2}, {"method": "r²SCAN+D3's bands alone, averaged over about 0.1 eV", "program": "our DFT code", "values": {"Sommerfeld coefficient": 4.23}, "minus_measured": {"Sommerfeld coefficient": -3.97}, "volume_above_measured_percent": -4.6, "vCPU_hours": 1.0, "longest_run": "Our DFT code, r²SCAN+D3 relaxation (6 atoms, 360 k-points, 7 steps): 79 s on 4 vCPUs (Intel Xeon)"}, {"method": "r²SCAN+D4's bands alone, averaged over about 0.1 eV", "program": "our DFT code", "values": {"Sommerfeld coefficient": 4.27}, "minus_measured": {"Sommerfeld coefficient": -3.93}, "volume_above_measured_percent": -3.5, "vCPU_hours": 0.98, "longest_run": "Our DFT code, r²SCAN+D4 relaxation (6 atoms, 360 k-points, 8 steps): 90 s on 4 vCPUs (Intel Xeon)"}, {"method": "r²SCAN+rVV10's bands alone, averaged over about 0.1 eV", "program": "our DFT code", "values": {"Sommerfeld coefficient": 4.28}, "minus_measured": {"Sommerfeld coefficient": -3.92}, "volume_above_measured_percent": -3.7, "vCPU_hours": 1.5, "longest_run": "Our DFT code, r²SCAN+rVV10 relaxation (6 atoms, 864 k-points, 8 steps): 62 s on 16 vCPUs (Intel Xeon)"}, {"method": "SCAN's bands alone, averaged over about 0.1 eV", "program": "VASP 6.6.1", "values": {"Sommerfeld coefficient": 4.1}, "minus_measured": {"Sommerfeld coefficient": -4.1}, "volume_above_measured_percent": -3.5}]}, "without_a_value": [{"methods": ["AM05 in VASP"], "why": "Our set-up doesn't run it."}, {"methods": ["optB88-vdW in VASP"], "why": "Our set-up doesn't run it."}, {"methods": ["r²SCAN-L in VASP"], "why": "Our set-up doesn't run it."}, {"methods": ["OFR2 in VASP"], "why": "Our set-up doesn't run it."}]}